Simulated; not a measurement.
{"formula": "LiBr", "space_group": "Fm-3m", "property": "formation and cohesive energy", "units": {"formation energy": "eV per atom", "cohesive energy": "eV per atom"}, "notes": ["A measured enthalpy of formation is usually for about 298 K, and from the elements in their standard states. It includes zero-point motion and the heat that the compound and its elements take up from 0 K, which a calculated formation energy leaves out.", "The measured volume is a single paper's, mostly at room temperature, and other papers' can differ from it by 1 or 2%.", "The starting structure is a measured one from the Crystallography Open Database, with 2 atoms in the primitive cell.", "A method without structure_from relaxed the crystal itself. Its time sums all of its runs on this crystal, with any search of magnetic orders. A method with structure_from starts from that ground state, whose runs its time leaves out, and so does one with relaxed_again_from, which then relaxes the crystal by its own method. Runs on elements and free atoms, which many crystals share, are mostly left out too. Machines differ, so like runs' times can differ severalfold. K-points are counted before symmetry."], "measured": [{"quantity": "enthalpy of formation", "value": -1.815, "conditions": "at 298 K, taken here to be of the form with space group Fm-3m", "source": "quoted by Brewer, UCRL-9952, 1961", "remark": "Measured enthalpies take bromine as liquid, and the calculation as solid."}, {"quantity": "cohesive energy", "value": 3.22, "conditions": "as an enthalpy, which we made from the first enthalpy of formation above and the elements' measured enthalpies of atomisation at 298 K", "source": "for the elements, Cox et al., CODATA Key Values for Thermodynamics, 1989", "remark": "Vibrations, and the free atoms' spin–orbit coupling, usually put such a value below the cohesive energy that is calculated without them, most of all with light or with heavy elements."}], "calculated": {"learned potentials": [{"method": "MACE-MPA-0 (a learned potential that was trained on PBE), at its own relaxed structure and not DFT's", "program": "UPET 0.3.1; MACE 0.3.16; ASE 3.30", "values": {"formation energy": -1.542}, "minus_measured": {"formation energy": 0.273}, "vCPU_hours": 0.2, "longest_run": "The learned potentials MACE-MPA-0, PET-MAD, PET-OMat and PET-OMATPES, relaxation in each (6 atoms): 30 s on 4 vCPUs (AMD EPYC)", "time_is_shared_with": ["PET-MAD", "PET-OMATPES", "PET-OMat"]}, {"method": "PET-MAD (a learned potential that was trained on r²SCAN), at its own relaxed structure and not DFT's", "program": "UPET 0.3.1; MACE 0.3.16; ASE 3.30", "values": {"formation energy": -1.742}, "minus_measured": {"formation energy": 0.073}, "vCPU_hours": 0.2, "longest_run": "The learned potentials MACE-MPA-0, PET-MAD, PET-OMat and PET-OMATPES, relaxation in each (6 atoms): 30 s on 4 vCPUs (AMD EPYC)", "time_is_shared_with": ["PET-OMATPES", "PET-OMat", "MACE-MPA-0"]}, {"method": "PET-OMat (a learned potential that was trained on PBE), at its own relaxed structure and not DFT's", "program": "UPET 0.3.1; MACE 0.3.16; ASE 3.30", "values": {"formation energy": -1.553}, "minus_measured": {"formation energy": 0.262}, "vCPU_hours": 0.2, "longest_run": "The learned potentials MACE-MPA-0, PET-MAD, PET-OMat and PET-OMATPES, relaxation in each (6 atoms): 30 s on 4 vCPUs (AMD EPYC)", "time_is_shared_with": ["PET-MAD", "PET-OMATPES", "MACE-MPA-0"]}, {"method": "PET-OMATPES (a learned potential that was trained on r²SCAN), at its own relaxed structure and not DFT's", "program": "UPET 0.3.1; MACE 0.3.16; ASE 3.30", "values": {"formation energy": -1.757}, "minus_measured": {"formation energy": 0.058}, "vCPU_hours": 0.2, "longest_run": "The learned potentials MACE-MPA-0, PET-MAD, PET-OMat and PET-OMATPES, relaxation in each (6 atoms): 30 s on 4 vCPUs (AMD EPYC)", "time_is_shared_with": ["PET-MAD", "PET-OMat", "MACE-MPA-0"]}], "the local density approximation": [{"method": "LDA", "program": "our DFT code", "notes": ["Its PAW files were made for PBE, and in tests two programs' LDA formation energies typically differed by 0.01 eV per atom, and by 0.02 in oxides."], "values": {"formation energy": -1.597}, "minus_measured": {"formation energy": 0.218}, "volume_above_measured_percent": -10.0, "vCPU_hours": 0.0056, "longest_run": "Our DFT code, LDA single point (2 atoms, 6×6×6 k-mesh, spin-polarised): 1 s on 4 vCPUs (Intel Xeon)"}], "GGAs": [{"method": "AM05", "program": "VASP 6.6.1", "values": {"formation energy": -1.511}, "minus_measured": {"formation energy": 0.304}, "volume_above_measured_percent": -1.5}, {"method": "BLYP", "program": "our DFT code", "values": {"formation energy": -1.627}, "minus_measured": {"formation energy": 0.188}, "volume_above_measured_percent": 6.6, "vCPU_hours": 0.0067, "longest_run": "Our DFT code, BLYP relaxation (2 atoms, 6×6×6 k-mesh, 4 steps): 2 s on 4 vCPUs (Intel Xeon)"}, {"method": "PBE", "program": "VASP 6.6.1", "values": {"formation energy": -1.545}, "minus_measured": {"formation energy": 0.27}, "volume_above_measured_percent": 0.2}, {"method": "PBE", "program": "our DFT code", "values": {"formation energy": -1.546}, "minus_measured": {"formation energy": 0.269}, "volume_above_measured_percent": 0.5, "vCPU_hours": 0.018, "longest_run": "Our DFT code, PBE relaxation (2 atoms, 6×6×6 k-mesh, 3 steps): 6 s on 4 vCPUs (Intel Xeon)"}, {"method": "PBEsol", "program": "our DFT code", "values": {"formation energy": -1.558}, "minus_measured": {"formation energy": 0.257}, "volume_above_measured_percent": -4.7, "vCPU_hours": 0.0056, "longest_run": "Our DFT code, PBEsol single point (2 atoms, 6×6×6 k-mesh, spin-polarised): 1 s on 4 vCPUs (Intel Xeon)"}, {"method": "PBEsol", "program": "VASP 6.6.1", "values": {"formation energy": -1.558}, "minus_measured": {"formation energy": 0.257}, "volume_above_measured_percent": -4.9}, {"method": "revPBE", "program": "our DFT code", "values": {"formation energy": -1.504}, "minus_measured": {"formation energy": 0.311}, "volume_above_measured_percent": 6.1, "vCPU_hours": 0.0056, "longest_run": "Our DFT code, revPBE single point (2 atoms, 6×6×6 k-mesh, spin-polarised): 1 s on 4 vCPUs (Intel Xeon)"}, {"method": "RPBE", "program": "our DFT code", "values": {"formation energy": -1.493}, "minus_measured": {"formation energy": 0.322}, "volume_above_measured_percent": 6.9, "vCPU_hours": 0.0078, "longest_run": "Our DFT code, RPBE relaxation (2 atoms, 6×6×6 k-mesh, 4 steps): 3 s on 4 vCPUs (Intel Xeon)"}], "GGAs with dispersion forces": [{"method": "BEEF-vdW", "program": "VASP 6.6.1", "values": {"formation energy": -1.58}, "minus_measured": {"formation energy": 0.235}, "volume_above_measured_percent": 0.7}, {"method": "optB86b-vdW", "program": "VASP 6.6.1", "values": {"formation energy": -1.607}, "minus_measured": {"formation energy": 0.208}, "volume_above_measured_percent": -2.6}, {"method": "optB88-vdW", "program": "VASP 6.6.1", "values": {"formation energy": -1.652}, "minus_measured": {"formation energy": 0.163}, "volume_above_measured_percent": -1.6}, {"method": "PBE+D3", "program": "our DFT code", "values": {"formation energy": -1.602}, "minus_measured": {"formation energy": 0.213}, "volume_above_measured_percent": -6.5, "vCPU_hours": 0.018, "longest_run": "Our DFT code, PBE+D3 single point (2 atoms, 6×6×6 k-mesh, spin-polarised): 4 s on 4 vCPUs (Intel Xeon)"}, {"method": "rev-vdW-DF2", "program": "VASP 6.6.1", "values": {"formation energy": -1.606}, "minus_measured": {"formation energy": 0.209}, "volume_above_measured_percent": -2.2}, {"method": "revPBE+D3", "program": "our DFT code", "values": {"formation energy": -1.636}, "minus_measured": {"formation energy": 0.179}, "volume_above_measured_percent": -8.5, "vCPU_hours": 0.0067, "longest_run": "Our DFT code, revPBE+D3 single point (2 atoms, 6×6×6 k-mesh, spin-polarised): 1 s on 4 vCPUs (Intel Xeon)"}, {"method": "rVV10", "program": "VASP 6.6.1", "values": {"formation energy": -1.597}, "minus_measured": {"formation energy": 0.218}, "volume_above_measured_percent": -0.8}, {"method": "vdW-DF-cx", "program": "VASP 6.6.1", "values": {"formation energy": -1.593}, "minus_measured": {"formation energy": 0.222}, "volume_above_measured_percent": -2.8}, {"method": "vdW-DF2", "program": "VASP 6.6.1", "values": {"formation energy": -1.684}, "minus_measured": {"formation energy": 0.131}, "volume_above_measured_percent": 5.6}, {"method": "vdW-DF3-opt2", "program": "VASP 6.6.1", "values": {"formation energy": -1.605}, "minus_measured": {"formation energy": 0.21}, "volume_above_measured_percent": -3.8}, {"method": "BEEF-vdW, with its ensemble's spread", "program": "VASP 6.6.1", "relaxed_again_from": "r²SCAN", "uncertainty_of_the_calculation": {"formation energy": 0.17}, "values": {"formation energy": -1.58}, "minus_measured": {"formation energy": 0.235}}], "meta-GGAs": [{"method": "LAK", "program": "VASP 6.6.1", "values": {"formation energy": -1.718}, "minus_measured": {"formation energy": 0.097}, "volume_above_measured_percent": 0.9}, {"method": "MS2", "program": "VASP 6.6.1", "values": {"formation energy": -1.62}, "minus_measured": {"formation energy": 0.195}, "volume_above_measured_percent": -3.7}, {"method": "r²SCAN", "program": "our DFT code", "values": {"formation energy": -1.736, "cohesive energy": 3.19}, "minus_measured": {"formation energy": 0.079, "cohesive energy": -0.03}, "volume_above_measured_percent": -1.1, "vCPU_hours": 0.0067, "longest_run": "Our DFT code, r²SCAN relaxation (2 atoms, 6×6×6 k-mesh, 3 steps): 2 s on 4 vCPUs (Intel Xeon 6975P-C)"}, {"method": "r²SCAN", "program": "VASP 6.6.1", "values": {"formation energy": -1.742, "cohesive energy": 3.19}, "minus_measured": {"formation energy": 0.073, "cohesive energy": -0.03}, "volume_above_measured_percent": -1.1}, {"method": "r²SCAN", "program": "ABINIT 10.8.3", "values": {"formation energy": -1.738}, "minus_measured": {"formation energy": 0.077}, "volume_above_measured_percent": -1.0}, {"method": "r²SCAN+D3", "program": "our DFT code", "values": {"formation energy": -1.758}, "minus_measured": {"formation energy": 0.057}, "volume_above_measured_percent": -4.3, "vCPU_hours": 0.0067, "longest_run": "Our DFT code, r²SCAN+D3 single point (2 atoms, 6×6×6 k-mesh, spin-polarised): 1 s on 4 vCPUs (Intel Xeon)"}, {"method": "r²SCAN+D4", "program": "our DFT code", "values": {"formation energy": -1.74}, "minus_measured": {"formation energy": 0.075}, "volume_above_measured_percent": -2.5, "vCPU_hours": 0.0078, "longest_run": "Our DFT code, r²SCAN+D4 relaxation (2 atoms, 6×6×6 k-mesh, 3 steps): 2 s on 4 vCPUs (Intel Xeon)"}, {"method": "r²SCAN+rVV10", "program": "our DFT code", "values": {"formation energy": -1.736, "cohesive energy": 3.29}, "minus_measured": {"formation energy": 0.079, "cohesive energy": 0.07}, "volume_above_measured_percent": -3.4, "vCPU_hours": 0.0078, "longest_run": "Our DFT code, r²SCAN+rVV10 single point (2 atoms, 6×6×6 k-mesh, spin-polarised): 2 s on 4 vCPUs (Intel Xeon)"}, {"method": "SCAN", "program": "VASP 6.6.1", "values": {"formation energy": -1.736}, "minus_measured": {"formation energy": 0.079}, "volume_above_measured_percent": -1.9}], "hybrid functionals": [{"method": "B3LYP", "program": "our DFT code", "values": {"formation energy": -1.748}, "minus_measured": {"formation energy": 0.067}, "volume_above_measured_percent": 3.8, "vCPU_hours": 0.036, "longest_run": "Our DFT code, B3LYP relaxation (2 atoms, 4×4×4 k-mesh, 3 steps): 3 s on 16 vCPUs (Intel Xeon)"}, {"method": "HSE06", "program": "our DFT code", "values": {"formation energy": -1.673}, "minus_measured": {"formation energy": 0.142}, "volume_above_measured_percent": -1.1, "vCPU_hours": 0.22, "longest_run": "Our DFT code, HSE06 single point with band energies (2 atoms, 5×5×5 k-mesh, bands at 1 k-point): 35 s on 16 vCPUs (Intel Xeon)"}, {"method": "HSE06", "program": "VASP 6.6.1", "values": {"formation energy": -1.674}, "minus_measured": {"formation energy": 0.141}, "volume_above_measured_percent": -1.3}, {"method": "HSE06+D3", "program": "our DFT code", "values": {"formation energy": -1.742}, "minus_measured": {"formation energy": 0.073}, "volume_above_measured_percent": -8.6, "vCPU_hours": 0.04, "longest_run": "Our DFT code, HSE06+D3 relaxation (2 atoms, 4×4×4 k-mesh, 3 steps): 3 s on 16 vCPUs (Intel Xeon)"}, {"method": "HSEsol", "program": "our DFT code", "values": {"formation energy": -1.699}, "minus_measured": {"formation energy": 0.116}, "volume_above_measured_percent": -4.8, "vCPU_hours": 0.046, "longest_run": "Our DFT code, HSEsol relaxation (2 atoms, 4×4×4 k-mesh, 3 steps): 5 s on 16 vCPUs (Intel Xeon)"}, {"method": "PBE0", "program": "our DFT code", "values": {"formation energy": -1.686}, "minus_measured": {"formation energy": 0.129}, "volume_above_measured_percent": -1.1, "vCPU_hours": 0.036, "longest_run": "Our DFT code, PBE0 relaxation (2 atoms, 4×4×4 k-mesh, 2 steps): 3 s on 16 vCPUs (Intel Xeon)"}, {"method": "r²SCAN0", "program": "our DFT code", "values": {"formation energy": -1.811}, "minus_measured": {"formation energy": 0.004}, "volume_above_measured_percent": -1.9, "vCPU_hours": 0.04, "longest_run": "Our DFT code, r²SCAN0 relaxation (2 atoms, 4×4×4 k-mesh, 3 steps): 4 s on 16 vCPUs (Intel Xeon)"}, {"method": "r²SCANh", "program": "our DFT code", "values": {"formation energy": -1.769}, "minus_measured": {"formation energy": 0.046}, "volume_above_measured_percent": -1.1, "vCPU_hours": 0.076, "longest_run": "Our DFT code, r²SCANh relaxation (2 atoms, 4×4×4 k-mesh, 2 steps): 12 s on 16 vCPUs (Intel Xeon)"}], "the RPA": [{"method": "RPA", "program": "VASP 6.6.1", "structure_from": "r²SCAN", "uncertainty_of_the_calculation": {"formation energy": 0.03, "cohesive energy": 0.05}, "notes": ["The RPA's orbitals, r²SCAN's and not PBEsol's, were chosen here partly because they matched measured energies and volumes slightly better, in tests that may have included this crystal."], "values": {"formation energy": -1.78, "cohesive energy": 3.08}, "minus_measured": {"formation energy": 0.03, "cohesive energy": -0.14}}], "quantum Monte Carlo and coupled clusters": [{"method": "AFQMC", "program": "Our DFT code; VASP 6.6.1", "structure_from": "r²SCAN", "uncertainty_of_the_calculation": {"cohesive energy": 0.06}, "notes": ["Our DFT code calculated the energy by auxiliary-field quantum Monte Carlo (AFQMC) for the structure that r²SCAN relaxed, in a supercell of 8 atoms at one k-point, with a basis made from PBEsol's orbitals. VASP carried it to the infinite crystal by the random-phase approximation (RPA) on Hartree–Fock orbitals."], "values": {"cohesive energy": 3.32}, "minus_measured": {"cohesive energy": 0.1}}, {"method": "diffusion Monte Carlo", "program": "QMCPACK 4.4.0; Quantum ESPRESSO 7.5", "structure_from": "r²SCAN", "uncertainty_of_the_calculation": {"cohesive energy": 0.07}, "notes": ["Spin–orbit coupling, which is left out, lowers the free atoms by about 0.08 eV per atom, by measured or calculated levels, so the cohesive energy of LiBr is too high by up to about that much, here and in a functional alike."], "values": {"cohesive energy": 3.29}, "minus_measured": {"cohesive energy": 0.07}}]}, "without_a_value": [{"methods": ["revTPSS in VASP"], "why": "Our set-up doesn't run it."}, {"methods": ["r²SCAN-L in VASP"], "why": "Our set-up doesn't run it."}, {"methods": ["OFR2 in VASP"], "why": "Our set-up doesn't run it."}]}